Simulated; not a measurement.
{"formula": "BN", "space_group": "F-43m", "property": "heat capacity and entropy", "units": {"heat capacity": "J/(K·mol of atoms)"}, "notes": ["A measured heat capacity is at constant pressure, and so tends to lie above one at constant volume. It also includes any share of the spins and of the conduction electrons.", "The starting structure is a measured one from the Crystallography Open Database, with 2 atoms in the primitive cell.", "A method without structure_from relaxed the crystal itself. Its time sums all of its runs on this crystal, with any search of magnetic orders. A method with structure_from starts from that ground state, whose runs its time leaves out, and so does one with relaxed_again_from, which then relaxes the crystal by its own method. Runs on elements and free atoms, which many crystals share, are mostly left out too. Machines differ, so like runs' times can differ severalfold. K-points are counted before symmetry."], "measured": [{"quantity": "heat capacity", "value": 7.98, "conditions": "at 300 K", "source": "quoted by Adachi, Properties of Semiconductor Alloys, 2009"}], "calculated": {"learned potentials": [{"method": "PET-MAD, harmonic, at constant volume, on a structure that the potential relaxed and DFT didn't, at 298 K", "program": "the learned potential PET-MAD", "relaxed_again_from": "r²SCAN", "calculation": "harmonic phonons in a learned potential", "values": {"heat capacity": 8.33}, "minus_measured": {"heat capacity": 0.35}, "vCPU_hours": 0.021, "longest_run": "phonopy, phonon spectrum and thermal properties from given force constants (2 atoms): 2 s on 4 vCPUs (AMD EPYC)"}, {"method": "PET-MAD, quasi-harmonic to first order, at constant pressure, on a structure that the potential relaxed and DFT didn't, at 300 K", "program": "the learned potential PET-MAD", "relaxed_again_from": "r²SCAN", "calculation": "quasi-harmonic phonons in a learned potential", "values": {"heat capacity": 8.6}, "minus_measured": {"heat capacity": 0.62}, "vCPU_hours": 0.042, "longest_run": "The learned potential PET-MAD, relaxation, and quasi-harmonic phonons in supercells (2-atom unit cell): 29 s on 4 vCPUs (AMD EPYC)"}, {"method": "PET-OMAD, harmonic, at constant volume, on a structure that the potential relaxed and DFT didn't, at 298 K", "program": "the learned potential PET-OMAD", "relaxed_again_from": "r²SCAN", "calculation": "harmonic phonons in a learned potential", "values": {"heat capacity": 8.54}, "minus_measured": {"heat capacity": 0.56}, "vCPU_hours": 0.022, "longest_run": "phonopy, phonon spectrum and thermal properties from given force constants (2 atoms): 2 s on 4 vCPUs (AMD EPYC)"}, {"method": "PET-OMAD, quasi-harmonic to first order, at constant pressure, on a structure that the potential relaxed and DFT didn't, at 300 K", "program": "the learned potential PET-OMAD", "relaxed_again_from": "r²SCAN", "calculation": "quasi-harmonic phonons in a learned potential", "values": {"heat capacity": 8.78}, "minus_measured": {"heat capacity": 0.8}, "vCPU_hours": 0.032, "longest_run": "The learned potential PET-OMAD, relaxation, and quasi-harmonic phonons in supercells (2-atom unit cell): 21 s on 4 vCPUs (AMD EPYC)"}, {"method": "PET-OMat, harmonic, at constant volume, on a structure that the potential relaxed and DFT didn't, at 298 K", "program": "the learned potential PET-OMat", "relaxed_again_from": "r²SCAN", "calculation": "harmonic phonons in a learned potential", "values": {"heat capacity": 8.5}, "minus_measured": {"heat capacity": 0.52}, "vCPU_hours": 0.021, "longest_run": "phonopy, phonon spectrum and thermal properties from given force constants (2 atoms): 2 s on 4 vCPUs (AMD EPYC)"}, {"method": "PET-OMat, quasi-harmonic to first order, at constant pressure, on a structure that the potential relaxed and DFT didn't, at 300 K", "program": "the learned potential PET-OMat", "relaxed_again_from": "r²SCAN", "calculation": "quasi-harmonic phonons in a learned potential", "values": {"heat capacity": 8.72}, "minus_measured": {"heat capacity": 0.74}, "vCPU_hours": 0.034, "longest_run": "The learned potential PET-OMat, relaxation, and quasi-harmonic phonons in supercells (2-atom unit cell): 25 s on 4 vCPUs (AMD EPYC)"}], "GGAs": [{"method": "PBEsol, quasi-harmonic to first order, at constant pressure, with the electrons' part, if any, at 300 K, on the crystal relaxed again in that", "program": "The DFT code; the learned potential PET-OMAD; the learned potential PET-MAD; the learned potential PET-OMat", "relaxed_again_from": "r²SCAN", "calculation": "quasi-harmonic phonons", "notes": ["Learned potentials only chose its wavevectors and screened its stability."], "caution": "Some of these results are doubtful; see the notes after them.", "values": {"heat capacity": 8.22}, "minus_measured": {"heat capacity": 0.24}, "vCPU_hours": 0.23, "longest_run": "PBEsol single point (8 atoms, 216 k-points): 9 s on 4 vCPUs (Intel Xeon)", "notes_on_the_results": {"notes": ["At 100 K these wavevectors give 0.0, which may be far off, since they stand poorly for the lowest modes."]}}], "meta-GGAs": [{"method": "r²SCAN, quasi-harmonic to first order, at constant pressure, with the electrons' part, if any, at 300 K", "program": "The DFT code; the learned potential PET-OMAD; the learned potential PET-MAD; the learned potential PET-OMat", "structure_from": "r²SCAN", "calculation": "quasi-harmonic phonons", "notes": ["Learned potentials only chose its wavevectors and screened its stability."], "caution": "Some of these results are doubtful; see the notes after them.", "values": {"heat capacity": 8.05}, "minus_measured": {"heat capacity": 0.07}, "vCPU_hours": 0.41, "longest_run": "r²SCAN single point (8 atoms, 216 k-points): 20 s on 4 vCPUs (Intel Xeon)", "notes_on_the_results": {"notes": ["At 100 K these wavevectors give 0.0, which may be far off, since they stand poorly for the lowest modes."]}}]}}